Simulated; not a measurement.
{"formula": "NaSb", "space_group": "P2_1/c", "property": "formation and cohesive energy", "units": {"formation energy": "eV per atom", "cohesive energy": "eV per atom"}, "notes": ["A measured enthalpy of formation is usually for about 298 K, and from the elements in their standard states. It includes zero-point motion and the heat that the compound and its elements take up from 0 K, which a calculated formation energy leaves out.", "The measured volume is a single paper's, mostly at room temperature, and other papers' can differ from it by 1 or 2%.", "The starting structure is a measured one from the Crystallography Open Database, with 16 atoms in the primitive cell.", "A method without structure_from relaxed the crystal itself. Its time sums all of its runs on this crystal, with any search of magnetic orders. A method with structure_from starts from that ground state, whose runs its time leaves out, and so does one with relaxed_again_from, which then relaxes the crystal by its own method. Runs on elements and free atoms, which many crystals share, are mostly left out too. Machines differ, so like runs' times can differ severalfold. K-points are counted before symmetry."], "measured": [{"quantity": "enthalpy of formation", "value": -0.343, "conditions": "at 298 K, taken here to be of the form with space group P2_1/c", "source": "quoted by Villachica, thesis, 1966"}, {"quantity": "cohesive energy", "value": 2.26, "conditions": "as an enthalpy, which we made from the first enthalpy of formation above and the elements' measured enthalpies of atomisation at 298 K", "source": "for the elements, Cox et al., CODATA Key Values for Thermodynamics, 1989; Li, A Compendium of Geochemistry, 2000, Table I-2, mostly from the NBS tables of 1982", "remark": "Vibrations, and the free atoms' spin–orbit coupling, usually put such a value below the cohesive energy that is calculated without them, most of all with light or with heavy elements."}], "calculated": {"the local density approximation": [{"method": "LDA", "program": "our DFT code", "notes": ["Its PAW files were made for PBE, and in tests two programs' LDA formation energies typically differed by 0.01 eV per atom, and by 0.02 in oxides."], "values": {"formation energy": -0.335}, "minus_measured": {"formation energy": 0.008}, "volume_above_measured_percent": -7.3, "vCPU_hours": 0.36, "longest_run": "Our DFT code, LDA single point (16 atoms, 24 k-points, spin-polarised): 40 s on 4 vCPUs (AMD EPYC)"}], "GGAs": [{"method": "AM05", "program": "VASP 6.6.1", "values": {"formation energy": -0.299}, "minus_measured": {"formation energy": 0.044}, "volume_above_measured_percent": -0.4}, {"method": "BLYP", "program": "our DFT code", "values": {"formation energy": -0.393}, "minus_measured": {"formation energy": -0.05}, "volume_above_measured_percent": 8.8, "vCPU_hours": 0.45, "longest_run": "Our DFT code, BLYP single point (16 atoms, 24 k-points, spin-polarised): 39 s on 4 vCPUs (AMD EPYC)"}, {"method": "PBE", "program": "VASP 6.6.1", "values": {"formation energy": -0.333}, "minus_measured": {"formation energy": 0.01}, "volume_above_measured_percent": 2.3}, {"method": "PBE", "program": "our DFT code", "values": {"formation energy": -0.335}, "minus_measured": {"formation energy": 0.008}, "volume_above_measured_percent": 2.3, "vCPU_hours": 0.44, "longest_run": "Our DFT code, PBE single point (16 atoms, 24 k-points, spin-polarised): 41 s on 4 vCPUs (AMD EPYC)"}, {"method": "PBEsol", "program": "our DFT code", "values": {"formation energy": -0.317}, "minus_measured": {"formation energy": 0.026}, "volume_above_measured_percent": -2.3, "vCPU_hours": 0.4, "longest_run": "Our DFT code, PBEsol single point (16 atoms, 24 k-points, spin-polarised): 40 s on 4 vCPUs (AMD EPYC)"}, {"method": "PBEsol", "program": "VASP 6.6.1", "values": {"formation energy": -0.312}, "minus_measured": {"formation energy": 0.031}, "volume_above_measured_percent": -2.3}, {"method": "revPBE", "program": "our DFT code", "values": {"formation energy": -0.342}, "minus_measured": {"formation energy": 0.001}, "volume_above_measured_percent": 6.9, "vCPU_hours": 0.58, "longest_run": "Our DFT code, revPBE single point (16 atoms, 24 k-points, spin-polarised): 38 s on 4 vCPUs (AMD EPYC)"}, {"method": "RPBE", "program": "our DFT code", "values": {"formation energy": -0.345}, "minus_measured": {"formation energy": -0.002}, "volume_above_measured_percent": 7.6, "vCPU_hours": 0.41, "longest_run": "Our DFT code, RPBE single point (16 atoms, 24 k-points, spin-polarised): 38 s on 4 vCPUs (AMD EPYC)"}], "GGAs with dispersion forces": [{"method": "BEEF-vdW", "program": "VASP 6.6.1", "values": {"formation energy": -0.346}, "minus_measured": {"formation energy": -0.003}, "volume_above_measured_percent": 3.7}, {"method": "optB86b-vdW", "program": "VASP 6.6.1", "values": {"formation energy": -0.346}, "minus_measured": {"formation energy": -0.003}, "volume_above_measured_percent": -1.1}, {"method": "optB88-vdW", "program": "VASP 6.6.1", "values": {"formation energy": -0.381}, "minus_measured": {"formation energy": -0.038}, "volume_above_measured_percent": -0.1}, {"method": "PBE+D3", "program": "our DFT code", "values": {"formation energy": -0.335}, "minus_measured": {"formation energy": 0.008}, "volume_above_measured_percent": -5.7, "vCPU_hours": 0.39, "longest_run": "Our DFT code, PBE+D3 single point (16 atoms, 24 k-points, spin-polarised): 41 s on 4 vCPUs (AMD EPYC)"}, {"method": "rev-vdW-DF2", "program": "VASP 6.6.1", "values": {"formation energy": -0.338}, "minus_measured": {"formation energy": 0.005}, "volume_above_measured_percent": -0.6}, {"method": "revPBE+D3", "program": "our DFT code", "values": {"formation energy": -0.333}, "minus_measured": {"formation energy": 0.01}, "volume_above_measured_percent": -8.4, "vCPU_hours": 0.45, "longest_run": "Our DFT code, revPBE+D3 single point (16 atoms, 24 k-points, spin-polarised): 43 s on 4 vCPUs (AMD EPYC)"}, {"method": "rVV10", "program": "VASP 6.6.1", "values": {"formation energy": -0.34}, "minus_measured": {"formation energy": 0.003}, "volume_above_measured_percent": 1.5}, {"method": "vdW-DF-cx", "program": "VASP 6.6.1", "values": {"formation energy": -0.33}, "minus_measured": {"formation energy": 0.013}, "volume_above_measured_percent": -0.5}, {"method": "vdW-DF2", "program": "VASP 6.6.1", "values": {"formation energy": -0.395}, "minus_measured": {"formation energy": -0.052}, "volume_above_measured_percent": 8.2}, {"method": "vdW-DF3-opt2", "program": "VASP 6.6.1", "values": {"formation energy": -0.335}, "minus_measured": {"formation energy": 0.008}, "volume_above_measured_percent": -1.5}], "meta-GGAs": [{"method": "LAK", "program": "VASP 6.6.1", "values": {"formation energy": -0.396}, "minus_measured": {"formation energy": -0.053}, "volume_above_measured_percent": 3.5}, {"method": "MS2", "program": "VASP 6.6.1", "values": {"formation energy": -0.336}, "minus_measured": {"formation energy": 0.007}, "volume_above_measured_percent": -1.5}, {"method": "OFR2", "program": "VASP 6.6.1", "notes": ["In our tests this functional took one or more elements, which it isn't run on, to energies that seem too low by over 0.1 eV per atom. A compound could do the same."], "values": {"formation energy": -0.375}, "minus_measured": {"formation energy": -0.032}, "volume_above_measured_percent": -4.3}, {"method": "revTPSS", "program": "VASP 6.6.1", "notes": ["In our tests this functional took one or more elements, which it isn't run on, to energies that seem too low by over 0.1 eV per atom. A compound could do the same."], "values": {"formation energy": -0.377}, "minus_measured": {"formation energy": -0.034}, "volume_above_measured_percent": 0.2}, {"method": "r²SCAN", "program": "our DFT code", "values": {"formation energy": -0.457, "cohesive energy": 2.27}, "minus_measured": {"formation energy": -0.114, "cohesive energy": 0.01}, "volume_above_measured_percent": 0.1, "vCPU_hours": 0.47, "longest_run": "Our DFT code, r²SCAN single point (16 atoms, 24 k-points, spin-polarised): 31 s on 4 vCPUs (Intel Xeon)"}, {"method": "r²SCAN", "program": "VASP 6.6.1", "values": {"formation energy": -0.461, "cohesive energy": 2.27}, "minus_measured": {"formation energy": -0.118, "cohesive energy": 0.01}, "volume_above_measured_percent": -0.2}, {"method": "r²SCAN", "program": "ABINIT 10.8.3", "values": {"formation energy": -0.453}, "minus_measured": {"formation energy": -0.11}, "volume_above_measured_percent": 0.4}, {"method": "r²SCAN+D3", "program": "our DFT code", "values": {"formation energy": -0.459}, "minus_measured": {"formation energy": -0.116}, "volume_above_measured_percent": -3.5, "vCPU_hours": 0.65, "longest_run": "Our DFT code, r²SCAN+D3 single point with band energies (16 atoms, 60 k-points, bands at 49 k-points): 40 s on 16 vCPUs (AMD EPYC)"}, {"method": "r²SCAN+D4", "program": "our DFT code", "values": {"formation energy": -0.435}, "minus_measured": {"formation energy": -0.092}, "volume_above_measured_percent": -1.4, "vCPU_hours": 0.54, "longest_run": "Our DFT code, r²SCAN+D4 single point with band energies (16 atoms, 48 k-points, bands at 65 k-points): 40 s on 16 vCPUs (AMD EPYC)"}, {"method": "r²SCAN+rVV10", "program": "our DFT code", "values": {"formation energy": -0.437, "cohesive energy": 2.4}, "minus_measured": {"formation energy": -0.094, "cohesive energy": 0.14}, "volume_above_measured_percent": -2.1, "vCPU_hours": 0.38, "longest_run": "Our DFT code, r²SCAN+rVV10 single point (16 atoms, 90 k-points): 42 s on 4 vCPUs (Intel Xeon Platinum 8259CL)"}, {"method": "r²SCAN-L", "program": "VASP 6.6.1", "notes": ["In our tests this functional took one or more elements, which it isn't run on, to energies that seem too low by over 0.1 eV per atom. A compound could do the same."], "values": {"formation energy": -0.439}, "minus_measured": {"formation energy": -0.096}, "volume_above_measured_percent": -2.7}, {"method": "SCAN", "program": "VASP 6.6.1", "values": {"formation energy": -0.394}, "minus_measured": {"formation energy": -0.051}, "volume_above_measured_percent": -1.8}, {"method": "r²SCAN+rVV10, corrected for spin–orbit coupling", "program": "our DFT code", "structure_from": "r²SCAN+rVV10", "spin_orbit_shift_from": {"formation energy": "r²SCAN+rVV10+SOC in our DFT code"}, "values": {"formation energy": -0.439}, "minus_measured": {"formation energy": -0.096}, "vCPU_hours": 0.044, "longest_run": "Our DFT code, r²SCAN+rVV10+SOC single point with band energies (16 atoms, 36 k-points, bands at 16 k-points): 10 s on 16 vCPUs (AMD EPYC 9R45)"}, {"method": "r²SCAN, corrected for spin–orbit coupling", "program": "our DFT code", "structure_from": "r²SCAN", "spin_orbit_shift_from": {"formation energy": "r²SCAN+SOC in our DFT code"}, "values": {"formation energy": -0.458}, "minus_measured": {"formation energy": -0.115}, "vCPU_hours": 0.12, "longest_run": "Our DFT code, r²SCAN+SOC single point with band energies (16 atoms, 24 k-points, bands at 17 k-points): 28 s on 16 vCPUs (Intel Xeon)"}], "hybrid functionals": [{"method": "HSE06", "program": "our DFT code", "values": {"formation energy": -0.395}, "minus_measured": {"formation energy": -0.052}, "volume_above_measured_percent": 0.0, "vCPU_hours": 1.1, "longest_run": "Our DFT code, HSE06 relaxation (16 atoms, 18 k-points, 5 steps): 60 s on 16 vCPUs (Intel Xeon)"}, {"method": "HSE06", "program": "VASP 6.6.1", "values": {"formation energy": -0.392}, "minus_measured": {"formation energy": -0.049}, "volume_above_measured_percent": 0.3}, {"method": "HSE06+D3", "program": "our DFT code", "values": {"formation energy": -0.403}, "minus_measured": {"formation energy": -0.06}, "volume_above_measured_percent": -9.8, "vCPU_hours": 1.4, "longest_run": "Our DFT code, HSE06+D3 relaxation (16 atoms, 18 k-points, 7 steps): 2.7 min on 16 vCPUs (AMD EPYC)"}, {"method": "HSEsol", "program": "our DFT code", "values": {"formation energy": -0.387}, "minus_measured": {"formation energy": -0.044}, "volume_above_measured_percent": -2.6, "vCPU_hours": 3.9, "longest_run": "Our DFT code, HSEsol relaxation (16 atoms, 18 k-points, 5 steps): 9.8 min on 16 vCPUs (Intel Xeon)"}, {"method": "PBE0", "program": "our DFT code", "values": {"formation energy": -0.412}, "minus_measured": {"formation energy": -0.069}, "volume_above_measured_percent": -0.1, "vCPU_hours": 1.4, "longest_run": "Our DFT code, PBE0 relaxation (16 atoms, 18 k-points, 5 steps): 53 s on 16 vCPUs (AMD EPYC)"}, {"method": "r²SCAN0", "program": "our DFT code", "values": {"formation energy": -0.497}, "minus_measured": {"formation energy": -0.154}, "volume_above_measured_percent": -1.0, "vCPU_hours": 1.4, "longest_run": "Our DFT code, r²SCAN0 relaxation (16 atoms, 18 k-points, 6 steps): 2.2 min on 16 vCPUs (Intel Xeon)"}, {"method": "r²SCANh", "program": "our DFT code", "values": {"formation energy": -0.471}, "minus_measured": {"formation energy": -0.128}, "volume_above_measured_percent": -0.3, "vCPU_hours": 1.8, "longest_run": "Our DFT code, r²SCANh relaxation (16 atoms, 18 k-points, 7 steps): 3.1 min on 16 vCPUs (Intel Xeon)"}, {"method": "HSE06, corrected for spin–orbit coupling", "program": "our DFT code", "structure_from": "HSE06", "spin_orbit_shift_from": {"formation energy": "r²SCAN+SOC in our DFT code"}, "values": {"formation energy": -0.396}, "minus_measured": {"formation energy": -0.053}, "vCPU_hours": 1.9, "longest_run": "Our DFT code, HSE06+SOC single point with band energies (16 atoms, 8 k-points, bands at 3 k-points): 3.4 min on 32 vCPUs (Intel Xeon)"}]}, "without_a_value": [{"methods": ["B3LYP in our DFT code"], "why": "It ran, and gave no value of this that we count. Its report says: Elemental Sb couldn't be calculated in B3LYP, so there is no formation energy."}]}